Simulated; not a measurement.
{"formula": "CuSe", "space_group": "P6_3/mmc", "property": "formation and cohesive energy", "units": {"formation energy": "eV per atom", "cohesive energy": "eV per atom"}, "notes": ["A measured enthalpy of formation is usually for about 298 K, and from the elements in their standard states. It includes zero-point motion and the heat that the compound and its elements take up from 0 K, which a calculated formation energy leaves out.", "The starting structure is a calculated one from the Materials Project, with 12 atoms in the primitive cell.", "A method without structure_from relaxed the crystal itself. Its time sums all of its runs on this crystal, with any search of magnetic orders. A method with structure_from starts from that ground state, whose runs its time leaves out, and so does one with relaxed_again_from, which then relaxes the crystal by its own method. Runs on elements and free atoms, which many crystals share, are mostly left out too. Machines differ, so like runs' times can differ severalfold. K-points are counted before symmetry."], "measured": [{"quantity": "enthalpy of formation", "value": -0.205, "conditions": "at 298 K, by calorimetry, taken here to be of the form with space group P6_3/mmc", "source": "quoted by Tang et al., Metals, 2022"}, {"quantity": "cohesive energy", "value": 3.18, "conditions": "as an enthalpy, which we made from the first enthalpy of formation above and the elements' measured enthalpies of atomisation at 298 K", "source": "for the elements, Cox et al., CODATA Key Values for Thermodynamics, 1989; Grønvold et al., The Actinide Chalcogenides, 1984, as quoted by Chandrasekharaiah and Margrave, J. Phys. Chem. Ref. Data 23, 499, 1994", "remark": "Vibrations, and the free atoms' spin–orbit coupling, usually put such a value below the cohesive energy that is calculated without them, most of all with light or with heavy elements."}], "calculated": {"learned potentials": [{"method": "MACE-MPA-0 (a learned potential that was trained on PBE), at its own relaxed structure and not DFT's", "program": "UPET 0.3.1; MACE 0.3.16; ASE 3.30", "values": {"formation energy": -0.135}, "minus_measured": {"formation energy": 0.07}, "vCPU_hours": 0.69, "longest_run": "The learned potentials MACE-MPA-0, PET-MAD, PET-OMat and PET-OMATPES, relaxation in each (153 atoms): 3.0 min on 4 vCPUs (Intel Xeon)", "time_is_shared_with": ["PET-MAD", "PET-OMATPES", "PET-OMat"]}, {"method": "PET-MAD (a learned potential that was trained on r²SCAN), at its own relaxed structure and not DFT's", "program": "UPET 0.3.1; MACE 0.3.16; ASE 3.30", "values": {"formation energy": -0.183}, "minus_measured": {"formation energy": 0.022}, "vCPU_hours": 0.69, "longest_run": "The learned potentials MACE-MPA-0, PET-MAD, PET-OMat and PET-OMATPES, relaxation in each (153 atoms): 3.0 min on 4 vCPUs (Intel Xeon)", "time_is_shared_with": ["PET-OMATPES", "PET-OMat", "MACE-MPA-0"]}, {"method": "PET-OMat (a learned potential that was trained on PBE), at its own relaxed structure and not DFT's", "program": "UPET 0.3.1; MACE 0.3.16; ASE 3.30", "values": {"formation energy": -0.119}, "minus_measured": {"formation energy": 0.086}, "vCPU_hours": 0.69, "longest_run": "The learned potentials MACE-MPA-0, PET-MAD, PET-OMat and PET-OMATPES, relaxation in each (153 atoms): 3.0 min on 4 vCPUs (Intel Xeon)", "time_is_shared_with": ["PET-MAD", "PET-OMATPES", "MACE-MPA-0"]}, {"method": "PET-OMATPES (a learned potential that was trained on r²SCAN), at its own relaxed structure and not DFT's", "program": "UPET 0.3.1; MACE 0.3.16; ASE 3.30", "values": {"formation energy": -0.181}, "minus_measured": {"formation energy": 0.024}, "vCPU_hours": 0.69, "longest_run": "The learned potentials MACE-MPA-0, PET-MAD, PET-OMat and PET-OMATPES, relaxation in each (153 atoms): 3.0 min on 4 vCPUs (Intel Xeon)", "time_is_shared_with": ["PET-MAD", "PET-OMat", "MACE-MPA-0"]}], "the local density approximation": [{"method": "LDA", "program": "our DFT code", "notes": ["Its PAW files were made for PBE, and in tests two programs' LDA formation energies typically differed by 0.01 eV per atom, and by 0.02 in oxides."], "values": {"formation energy": -0.09}, "minus_measured": {"formation energy": 0.115}, "vCPU_hours": 0.2, "longest_run": "Our DFT code, LDA single point (12 atoms, 243 k-points, spin-polarised, light settings): 46 s on 4 vCPUs (Intel Xeon)"}], "GGAs": [{"method": "AM05", "program": "VASP 6.6.1", "values": {"formation energy": -0.094}, "minus_measured": {"formation energy": 0.111}}, {"method": "BLYP", "program": "our DFT code", "values": {"formation energy": -0.177}, "minus_measured": {"formation energy": 0.028}, "vCPU_hours": 0.3, "longest_run": "Our DFT code, BLYP relaxation (12 atoms, 300 k-points, 6 steps): 69 s on 4 vCPUs (AMD EPYC)"}, {"method": "PBE", "program": "VASP 6.6.1", "values": {"formation energy": -0.127}, "minus_measured": {"formation energy": 0.078}}, {"method": "PBE", "program": "our DFT code", "values": {"formation energy": -0.125}, "minus_measured": {"formation energy": 0.08}, "vCPU_hours": 0.13, "longest_run": "Our DFT code, PBE single point with band energies (12 atoms, 300 k-points, bands at 96 k-points): 15 s on 4 vCPUs (AMD EPYC)"}, {"method": "PBEsol", "program": "our DFT code", "values": {"formation energy": -0.098}, "minus_measured": {"formation energy": 0.107}, "vCPU_hours": 0.11, "longest_run": "Our DFT code, PBEsol single point with band energies (12 atoms, 300 k-points, bands at 114 k-points): 15 s on 4 vCPUs (AMD EPYC)"}, {"method": "PBEsol", "program": "VASP 6.6.1", "values": {"formation energy": -0.1}, "minus_measured": {"formation energy": 0.105}}, {"method": "revPBE", "program": "our DFT code", "values": {"formation energy": -0.096}, "minus_measured": {"formation energy": 0.109}, "vCPU_hours": 0.2, "longest_run": "Our DFT code, revPBE relaxation (12 atoms, 300 k-points, 5 steps): 55 s on 4 vCPUs (AMD EPYC)"}, {"method": "RPBE", "program": "our DFT code", "values": {"formation energy": -0.091}, "minus_measured": {"formation energy": 0.114}, "vCPU_hours": 0.34, "longest_run": "Our DFT code, RPBE relaxation (12 atoms, 300 k-points, 6 steps): 1.9 min on 4 vCPUs (Intel Xeon)"}], "GGAs with dispersion forces": [{"method": "BEEF-vdW", "program": "VASP 6.6.1", "values": {"formation energy": -0.124}, "minus_measured": {"formation energy": 0.081}}, {"method": "optB86b-vdW", "program": "VASP 6.6.1", "values": {"formation energy": -0.097}, "minus_measured": {"formation energy": 0.108}}, {"method": "optB88-vdW", "program": "VASP 6.6.1", "values": {"formation energy": -0.13}, "minus_measured": {"formation energy": 0.075}}, {"method": "PBE+D3", "program": "our DFT code", "values": {"formation energy": -0.051}, "minus_measured": {"formation energy": 0.154}, "vCPU_hours": 0.37, "longest_run": "Our DFT code, PBE+D3 relaxation (12 atoms, 300 k-points, 5 steps): 88 s on 4 vCPUs (Intel Xeon)"}, {"method": "rev-vdW-DF2", "program": "VASP 6.6.1", "values": {"formation energy": -0.11}, "minus_measured": {"formation energy": 0.095}}, {"method": "revPBE+D3", "program": "our DFT code", "values": {"formation energy": 0.015}, "minus_measured": {"formation energy": 0.22}, "vCPU_hours": 0.31, "longest_run": "Our DFT code, revPBE+D3 single point (12 atoms, 162 k-points, spin-polarised, light settings): 58 s on 4 vCPUs (Intel Xeon)"}, {"method": "rVV10", "program": "VASP 6.6.1", "values": {"formation energy": -0.097}, "minus_measured": {"formation energy": 0.108}}, {"method": "vdW-DF-cx", "program": "VASP 6.6.1", "values": {"formation energy": -0.079}, "minus_measured": {"formation energy": 0.126}}, {"method": "vdW-DF2", "program": "VASP 6.6.1", "values": {"formation energy": -0.182}, "minus_measured": {"formation energy": 0.023}}, {"method": "vdW-DF3-opt2", "program": "VASP 6.6.1", "values": {"formation energy": -0.108}, "minus_measured": {"formation energy": 0.097}}, {"method": "BEEF-vdW, with its ensemble's spread", "program": "VASP 6.6.1", "relaxed_again_from": "r²SCAN", "uncertainty_of_the_calculation": {"formation energy": 0.07}, "values": {"formation energy": -0.124}, "minus_measured": {"formation energy": 0.081}}], "meta-GGAs": [{"method": "LAK", "program": "VASP 6.6.1", "values": {"formation energy": -0.227}, "minus_measured": {"formation energy": -0.022}}, {"method": "MS2", "program": "VASP 6.6.1", "values": {"formation energy": -0.044}, "minus_measured": {"formation energy": 0.161}}, {"method": "OFR2", "program": "VASP 6.6.1", "notes": ["In our tests this functional took one or more elements, which it isn't run on, to energies that seem too low by over 0.1 eV per atom. A compound could do the same."], "values": {"formation energy": -0.145}, "minus_measured": {"formation energy": 0.06}}, {"method": "revTPSS", "program": "VASP 6.6.1", "notes": ["In our tests this functional took one or more elements, which it isn't run on, to energies that seem too low by over 0.1 eV per atom. A compound could do the same."], "values": {"formation energy": 0.012}, "minus_measured": {"formation energy": 0.217}}, {"method": "r²SCAN", "program": "our DFT code", "values": {"formation energy": -0.181, "cohesive energy": 3.39}, "minus_measured": {"formation energy": 0.024, "cohesive energy": 0.21}, "vCPU_hours": 0.52, "longest_run": "Our DFT code, r²SCAN single point (12 atoms, 162 k-points, spin-polarised, light settings): 64 s on 4 vCPUs (Intel Xeon 6975P-C)"}, {"method": "r²SCAN", "program": "VASP 6.6.1", "values": {"formation energy": -0.186, "cohesive energy": 3.4}, "minus_measured": {"formation energy": 0.019, "cohesive energy": 0.22}}, {"method": "r²SCAN", "program": "ABINIT 10.8.3", "values": {"formation energy": -0.178}, "minus_measured": {"formation energy": 0.027}}, {"method": "r²SCAN+D3", "program": "our DFT code", "values": {"formation energy": -0.149}, "minus_measured": {"formation energy": 0.056}, "vCPU_hours": 0.6, "longest_run": "Our DFT code, r²SCAN+D3 single point (12 atoms, 72 k-points, spin-polarised): 67 s on 4 vCPUs (Intel Xeon)"}, {"method": "r²SCAN+D4", "program": "our DFT code", "values": {"formation energy": -0.165}, "minus_measured": {"formation energy": 0.04}, "vCPU_hours": 0.49, "longest_run": "Our DFT code, r²SCAN+D4 relaxation (12 atoms, 441 k-points, 4 steps): 49 s on 16 vCPUs (Intel Xeon)"}, {"method": "r²SCAN+rVV10", "program": "our DFT code", "values": {"formation energy": -0.165, "cohesive energy": 3.58}, "minus_measured": {"formation energy": 0.04, "cohesive energy": 0.4}, "vCPU_hours": 0.18, "longest_run": "Our DFT code, r²SCAN+rVV10 single point with band energies (12 atoms, 300 k-points, bands at 114 k-points): 14 s on 16 vCPUs (AMD EPYC)"}, {"method": "r²SCAN-L", "program": "VASP 6.6.1", "notes": ["In our tests this functional took one or more elements, which it isn't run on, to energies that seem too low by over 0.1 eV per atom. A compound could do the same."], "values": {"formation energy": -0.156}, "minus_measured": {"formation energy": 0.049}}, {"method": "SCAN", "program": "VASP 6.6.1", "values": {"formation energy": -0.149}, "minus_measured": {"formation energy": 0.056}}], "hybrid functionals": [{"method": "B3LYP", "program": "our DFT code", "values": {"formation energy": -0.234}, "minus_measured": {"formation energy": -0.029}, "vCPU_hours": 7.1, "longest_run": "Our DFT code, B3LYP relaxation (12 atoms, 98 k-points, 5 steps): 7.7 min on 16 vCPUs (Intel Xeon)"}, {"method": "HSE06", "program": "our DFT code", "values": {"formation energy": -0.212}, "minus_measured": {"formation energy": -0.007}, "vCPU_hours": 8.2, "longest_run": "Our DFT code, HSE06 single point (12 atoms, 98 k-points, spin-polarised): 7.0 min on 32 vCPUs (Intel Xeon)"}, {"method": "HSE06+D3", "program": "our DFT code", "values": {"formation energy": -0.135}, "minus_measured": {"formation energy": 0.07}, "vCPU_hours": 9.8, "longest_run": "Our DFT code, HSE06+D3 single point (12 atoms, 98 k-points, spin-polarised): 10 min on 32 vCPUs (AMD EPYC)"}, {"method": "HSEsol", "program": "our DFT code", "values": {"formation energy": -0.21}, "minus_measured": {"formation energy": -0.005}, "vCPU_hours": 5.2, "longest_run": "Our DFT code, HSEsol relaxation (12 atoms, 98 k-points, 6 steps): 4.8 min on 16 vCPUs (AMD EPYC)"}, {"method": "PBE0", "program": "our DFT code", "values": {"formation energy": -0.204}, "minus_measured": {"formation energy": 0.001}, "vCPU_hours": 8.0, "longest_run": "Our DFT code, PBE0 single point (12 atoms, 98 k-points, spin-polarised): 5.6 min on 32 vCPUs (AMD EPYC)"}, {"method": "r²SCAN0", "program": "our DFT code", "values": {"formation energy": -0.251}, "minus_measured": {"formation energy": -0.046}, "vCPU_hours": 6.7, "longest_run": "Our DFT code, r²SCAN0 relaxation (12 atoms, 98 k-points, 5 steps): 5.7 min on 16 vCPUs (AMD EPYC)"}, {"method": "r²SCANh", "program": "our DFT code", "values": {"formation energy": -0.211}, "minus_measured": {"formation energy": -0.006}, "vCPU_hours": 6.1, "longest_run": "Our DFT code, r²SCANh relaxation (12 atoms, 98 k-points, 5 steps): 4.2 min on 16 vCPUs (AMD EPYC)"}], "the RPA": [{"method": "RPA", "program": "VASP 6.6.1", "structure_from": "r²SCAN", "uncertainty_of_the_calculation": {"formation energy": 0.03, "cohesive energy": 0.07}, "notes": ["The RPA's orbitals, r²SCAN's and not PBEsol's, were chosen here partly because they matched measured energies and volumes slightly better, in tests that may have included this crystal."], "values": {"formation energy": -0.2, "cohesive energy": 3.01}, "minus_measured": {"formation energy": 0.0, "cohesive energy": -0.17}}]}, "without_a_value": [{"methods": ["AFQMC on cohesion, on r²SCAN in our DFT code"], "why": "Our set-up doesn't run it: As it's set up here, AFQMC walks closed shells at one k-point, so it takes only an insulator without moments, and this crystal isn't one."}, {"methods": ["diffusion Monte Carlo on cohesion, on r²SCAN in our DFT code"], "why": "Our set-up doesn't run it: As it's set up here, diffusion Monte Carlo takes only an insulator without moments, and this crystal isn't one."}]}